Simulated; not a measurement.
{"formula": "CrCl2", "space_group": "Pnnm", "property": "cell", "units": {"volume": "Å³ per atom", "a": "Å", "b": "Å", "c": "Å"}, "notes": ["The measured volume is a single paper's, mostly at room temperature, and other papers' can differ from it by 1 or 2%.", "A calculated cell leaves out zero-point and thermal expansion, unless its method names them.", "The starting structure is a measured one from the Crystallography Open Database, with 6 atoms in the primitive cell.", "The ground states with a U are in r²SCAN+U (U = 1 eV on Cr) and PBE+U (U = 2.8 eV on Cr).", "Each ground state has the lowest of a few collinear magnetic orders, which needn't be the real crystal's.", "A method without structure_from relaxed the crystal itself. Its time sums all of its runs on this crystal, with any search of magnetic orders. A method with structure_from starts from that ground state, whose runs its time leaves out, and so does one with relaxed_again_from, which then relaxes the crystal by its own method. Runs on elements and free atoms, which many crystals share, are mostly left out too. Machines differ, so like runs' times can differ severalfold. K-points are counted before symmetry."], "caution": "Some of these results are doubtful; see the notes after them.", "measured": [{"quantity": "volume", "value": 22.88, "conditions": "at an unlisted temperature", "source": "Tracy et al., Acta Crystallographica 14, 927, 1961; COD 2310476"}, {"quantity": "a", "value": 5.957, "conditions": "at an unlisted temperature", "source": "Tracy et al., Acta Crystallographica 14, 927, 1961; COD 2310476"}, {"quantity": "b", "value": 6.621, "conditions": "at an unlisted temperature", "source": "Tracy et al., Acta Crystallographica 14, 927, 1961; COD 2310476"}, {"quantity": "c", "value": 3.48, "conditions": "at an unlisted temperature", "source": "Tracy et al., Acta Crystallographica 14, 927, 1961; COD 2310476"}], "calculated": {"learned potentials": [{"method": "MACE-MPA-0 (a learned potential that was trained on PBE), at its own relaxed structure and not DFT's", "program": "UPET 0.3.1; MACE 0.3.16; ASE 3.30", "calculation": "a look by learned potentials", "values": {"volume": 26.27}, "minus_measured": {"volume": 3.39}, "vCPU_hours": 0.37, "longest_run": "The learned potentials MACE-MPA-0, PET-MAD, PET-OMat and PET-OMATPES, relaxation in each (24 atoms): 56 s on 4 vCPUs (AMD EPYC)", "time_is_shared_with": ["PET-OMATPES", "PET-OMat"]}, {"method": "PET-OMat (a learned potential that was trained on PBE), at its own relaxed structure and not DFT's", "program": "UPET 0.3.1; MACE 0.3.16; ASE 3.30", "calculation": "a look by learned potentials", "values": {"volume": 25.26}, "minus_measured": {"volume": 2.38}, "vCPU_hours": 0.37, "longest_run": "The learned potentials MACE-MPA-0, PET-MAD, PET-OMat and PET-OMATPES, relaxation in each (24 atoms): 56 s on 4 vCPUs (AMD EPYC)", "time_is_shared_with": ["PET-OMATPES", "MACE-MPA-0"]}, {"method": "PET-OMATPES (a learned potential that was trained on r²SCAN), at its own relaxed structure and not DFT's", "program": "UPET 0.3.1; MACE 0.3.16; ASE 3.30", "calculation": "a look by learned potentials", "values": {"volume": 23.21}, "minus_measured": {"volume": 0.33}, "vCPU_hours": 0.37, "longest_run": "The learned potentials MACE-MPA-0, PET-MAD, PET-OMat and PET-OMATPES, relaxation in each (24 atoms): 56 s on 4 vCPUs (AMD EPYC)", "time_is_shared_with": ["PET-OMat", "MACE-MPA-0"]}], "the local density approximation": [{"method": "LDA", "program": "our DFT code", "values": {"volume": 19.23, "a": 5.677, "b": 6.069, "c": 3.349}, "minus_measured": {"volume": -3.65, "a": -0.28, "b": -0.552, "c": -0.131}, "volume_above_measured_percent": -15.9, "magnetic_order": "antiferromagnetic", "vCPU_hours": 0.88, "longest_run": "Our DFT code, LDA single point with band energies (12 atoms, 192 k-points, bands at 95 k-points, spin-polarised): 25 s on 16 vCPUs (Intel Xeon)"}], "GGAs": [{"method": "AM05", "program": "VASP 6.6.1", "values": {"volume": 24.42, "a": 6.399, "b": 6.83, "c": 3.352}, "minus_measured": {"volume": 1.54, "a": 0.442, "b": 0.209, "c": -0.128}, "volume_above_measured_percent": 6.7, "magnetic_order": "antiferromagnetic"}, {"method": "BLYP", "program": "our DFT code", "caution": "Some of these results are doubtful; see the notes after them.", "values": {"volume": 75.05}, "minus_measured": {"volume": 52.17}, "volume_above_measured_percent": 228.1, "magnetic_order": "antiferromagnetic", "vCPU_hours": 0.6, "longest_run": "Our DFT code, BLYP relaxation, unconverged (6 atoms, 60 k-points, spin-polarised, 30 steps): 58 s on 4 vCPUs (AMD EPYC)", "notes_on_the_results": {"notes": ["Its relaxation moved far from the starting structure, so its bonding may differ from the real crystal's."]}}, {"method": "PBE", "program": "VASP 6.6.1", "values": {"volume": 25.7, "a": 6.392, "b": 7.091, "c": 3.402}, "minus_measured": {"volume": 2.82, "a": 0.435, "b": 0.47, "c": -0.078}, "volume_above_measured_percent": 12.3, "magnetic_order": "antiferromagnetic"}, {"method": "PBE", "program": "our DFT code", "values": {"volume": 25.58, "a": 6.388, "b": 7.058, "c": 3.404}, "minus_measured": {"volume": 2.7, "a": 0.431, "b": 0.437, "c": -0.076}, "volume_above_measured_percent": 11.8, "magnetic_order": "antiferromagnetic", "vCPU_hours": 0.66, "longest_run": "Our DFT code, PBE single point with band energies (12 atoms, 160 k-points, bands at 43 k-points, spin-polarised): 21 s on 16 vCPUs (Intel Xeon)"}, {"method": "PBEsol", "program": "our DFT code", "values": {"volume": 21.54, "a": 5.943, "b": 6.468, "c": 3.361}, "minus_measured": {"volume": -1.34, "a": -0.014, "b": -0.153, "c": -0.119}, "volume_above_measured_percent": -5.9, "magnetic_order": "antiferromagnetic", "vCPU_hours": 0.84, "longest_run": "Our DFT code, PBEsol relaxation (24 atoms, 48 k-points, spin-polarised, 7 steps): 27 s on 16 vCPUs (Intel Xeon)"}, {"method": "PBEsol", "program": "VASP 6.6.1", "values": {"volume": 21.64, "a": 5.958, "b": 6.497, "c": 3.354}, "minus_measured": {"volume": -1.24, "a": 0.001, "b": -0.124, "c": -0.126}, "volume_above_measured_percent": -5.4, "magnetic_order": "antiferromagnetic"}, {"method": "revPBE", "program": "our DFT code", "caution": "Some of these results are doubtful; see the notes after them.", "values": {"volume": 44.2, "a": 8.031, "b": 9.688, "c": 3.409}, "minus_measured": {"volume": 21.32, "a": 2.074, "b": 3.067, "c": -0.071}, "volume_above_measured_percent": 93.2, "magnetic_order": "antiferromagnetic", "vCPU_hours": 0.66, "longest_run": "Our DFT code, revPBE relaxation (12 atoms, 24 k-points, spin-polarised, 13 steps): 48 s on 4 vCPUs (AMD EPYC)", "notes_on_the_results": {"notes": ["Its relaxation moved far from the starting structure, so its bonding may differ from the real crystal's."]}}, {"method": "RPBE", "program": "our DFT code", "caution": "Some of these results are doubtful; see the notes after them.", "values": {"volume": 38.31, "a": 7.322, "b": 9.166, "c": 3.425}, "minus_measured": {"volume": 15.43, "a": 1.365, "b": 2.545, "c": -0.055}, "volume_above_measured_percent": 67.5, "magnetic_order": "antiferromagnetic", "vCPU_hours": 0.55, "longest_run": "Our DFT code, RPBE relaxation (12 atoms, 24 k-points, spin-polarised, 10 steps): 21 s on 16 vCPUs (Intel Xeon)", "notes_on_the_results": {"notes": ["Its relaxation moved far from the starting structure, so its bonding may differ from the real crystal's."]}}], "GGAs with dispersion forces": [{"method": "BEEF-vdW", "program": "VASP 6.6.1", "values": {"volume": 25.64, "a": 6.23, "b": 7.124, "c": 3.467}, "minus_measured": {"volume": 2.76, "a": 0.273, "b": 0.503, "c": -0.013}, "volume_above_measured_percent": 12.1, "magnetic_order": "antiferromagnetic"}, {"method": "optB86b-vdW", "program": "VASP 6.6.1", "values": {"volume": 21.86, "a": 5.864, "b": 6.563, "c": 3.407}, "minus_measured": {"volume": -1.02, "a": -0.093, "b": -0.058, "c": -0.073}, "volume_above_measured_percent": -4.5, "magnetic_order": "antiferromagnetic"}, {"method": "optB88-vdW", "program": "VASP 6.6.1", "values": {"volume": 22.25, "a": 5.886, "b": 6.612, "c": 3.43}, "minus_measured": {"volume": -0.63, "a": -0.071, "b": -0.009, "c": -0.05}, "volume_above_measured_percent": -2.7, "magnetic_order": "antiferromagnetic"}, {"method": "PBE+D3", "program": "our DFT code", "caution": "Some of these results are doubtful; see the notes after them.", "values": {"volume": 21.42, "a": 5.824, "b": 6.495, "c": 3.398}, "minus_measured": {"volume": -1.46, "a": -0.133, "b": -0.126, "c": -0.082}, "volume_above_measured_percent": -6.4, "magnetic_order": "antiferromagnetic", "vCPU_hours": 0.76, "longest_run": "Our DFT code, PBE+D3 single point with band energies (12 atoms, 192 k-points, bands at 116 k-points, spin-polarised): 33 s on 16 vCPUs (Intel Xeon)"}, {"method": "rev-vdW-DF2", "program": "VASP 6.6.1", "values": {"volume": 21.96, "a": 5.874, "b": 6.577, "c": 3.411}, "minus_measured": {"volume": -0.92, "a": -0.083, "b": -0.044, "c": -0.069}, "volume_above_measured_percent": -4.0, "magnetic_order": "antiferromagnetic"}, {"method": "revPBE+D3", "program": "our DFT code", "caution": "Some of these results are doubtful; see the notes after them.", "values": {"volume": 20.81, "a": 5.726, "b": 6.408, "c": 3.403}, "minus_measured": {"volume": -2.07, "a": -0.231, "b": -0.213, "c": -0.077}, "volume_above_measured_percent": -9.0, "magnetic_order": "antiferromagnetic", "vCPU_hours": 1.1, "longest_run": "Our DFT code, revPBE+D3 relaxation (24 atoms, 40 k-points, spin-polarised, 6 steps): 31 s on 16 vCPUs (AMD EPYC)"}, {"method": "rVV10", "program": "VASP 6.6.1", "values": {"volume": 22.38, "a": 5.894, "b": 6.621, "c": 3.44}, "minus_measured": {"volume": -0.5, "a": -0.063, "b": 0.0, "c": -0.04}, "volume_above_measured_percent": -2.2, "magnetic_order": "antiferromagnetic"}, {"method": "vdW-DF-cx", "program": "VASP 6.6.1", "values": {"volume": 21.74, "a": 5.881, "b": 6.547, "c": 3.388}, "minus_measured": {"volume": -1.14, "a": -0.076, "b": -0.074, "c": -0.092}, "volume_above_measured_percent": -5.0, "magnetic_order": "antiferromagnetic"}, {"method": "vdW-DF2", "program": "VASP 6.6.1", "values": {"volume": 24.74, "a": 6.078, "b": 6.94, "c": 3.52}, "minus_measured": {"volume": 1.86, "a": 0.121, "b": 0.319, "c": 0.04}, "volume_above_measured_percent": 8.2, "magnetic_order": "antiferromagnetic"}, {"method": "vdW-DF3-opt2", "program": "VASP 6.6.1", "values": {"volume": 21.55, "a": 5.829, "b": 6.518, "c": 3.403}, "minus_measured": {"volume": -1.33, "a": -0.128, "b": -0.103, "c": -0.077}, "volume_above_measured_percent": -5.8, "magnetic_order": "antiferromagnetic"}], "meta-GGAs": [{"method": "LAK", "program": "VASP 6.6.1", "values": {"volume": 23.67, "a": 5.99, "b": 6.772, "c": 3.502}, "minus_measured": {"volume": 0.79, "a": 0.033, "b": 0.151, "c": 0.022}, "volume_above_measured_percent": 3.5, "magnetic_order": "antiferromagnetic"}, {"method": "MS2", "program": "VASP 6.6.1", "values": {"volume": 23.71, "a": 6.108, "b": 6.769, "c": 3.441}, "minus_measured": {"volume": 0.83, "a": 0.151, "b": 0.148, "c": -0.039}, "volume_above_measured_percent": 3.6, "magnetic_order": "antiferromagnetic"}, {"method": "revTPSS", "program": "VASP 6.6.1", "values": {"volume": 23.51, "a": 6.16, "b": 6.688, "c": 3.424}, "minus_measured": {"volume": 0.63, "a": 0.203, "b": 0.067, "c": -0.056}, "volume_above_measured_percent": 2.8, "magnetic_order": "antiferromagnetic"}, {"method": "r²SCAN", "program": "our DFT code", "values": {"volume": 23.19, "a": 6.038, "b": 6.685, "c": 3.447}, "minus_measured": {"volume": 0.31, "a": 0.081, "b": 0.064, "c": -0.033}, "volume_above_measured_percent": 1.4, "magnetic_order": "antiferromagnetic", "vCPU_hours": 0.83, "longest_run": "Our DFT code, r²SCAN single point with band energies (12 atoms, 162 k-points, bands at 54 k-points, spin-polarised): 32 s on 16 vCPUs (Intel Xeon)"}, {"method": "r²SCAN", "program": "VASP 6.6.1", "values": {"volume": 23.17, "a": 6.031, "b": 6.687, "c": 3.447}, "minus_measured": {"volume": 0.29, "a": 0.074, "b": 0.066, "c": -0.033}, "volume_above_measured_percent": 1.3, "magnetic_order": "antiferromagnetic"}, {"method": "r²SCAN", "program": "ABINIT 10.8.3", "values": {"volume": 23.31, "a": 6.048, "b": 6.706, "c": 3.448}, "minus_measured": {"volume": 0.43, "a": 0.091, "b": 0.085, "c": -0.032}, "volume_above_measured_percent": 1.9, "magnetic_order": "antiferromagnetic"}, {"method": "r²SCAN+D3", "program": "our DFT code", "caution": "Some of these results are doubtful; see the notes after them.", "values": {"volume": 22.11, "a": 5.888, "b": 6.557, "c": 3.437}, "minus_measured": {"volume": -0.77, "a": -0.069, "b": -0.064, "c": -0.043}, "volume_above_measured_percent": -3.3, "magnetic_order": "antiferromagnetic", "vCPU_hours": 0.59, "longest_run": "Our DFT code, r²SCAN+D3 single point with band energies (12 atoms, 192 k-points, bands at 47 k-points, spin-polarised): 23 s on 16 vCPUs (AMD EPYC)"}, {"method": "r²SCAN+D4", "program": "our DFT code", "values": {"volume": 22.4, "a": 5.925, "b": 6.593, "c": 3.44}, "minus_measured": {"volume": -0.48, "a": -0.032, "b": -0.028, "c": -0.04}, "volume_above_measured_percent": -2.1, "magnetic_order": "antiferromagnetic", "vCPU_hours": 0.71, "longest_run": "Our DFT code, r²SCAN+D4 single point with band energies (12 atoms, 192 k-points, bands at 47 k-points, spin-polarised): 21 s on 16 vCPUs (Intel Xeon)"}, {"method": "r²SCAN+rVV10", "program": "our DFT code", "values": {"volume": 22.11, "a": 5.889, "b": 6.554, "c": 3.438}, "minus_measured": {"volume": -0.77, "a": -0.068, "b": -0.067, "c": -0.042}, "volume_above_measured_percent": -3.3, "magnetic_order": "antiferromagnetic", "vCPU_hours": 0.76, "longest_run": "Our DFT code, r²SCAN+rVV10 relaxation (6 atoms, 144 k-points, spin-polarised, 2 steps): 18 s on 16 vCPUs (Intel Xeon)"}, {"method": "r²SCAN-L", "program": "VASP 6.6.1", "values": {"volume": 23.35, "a": 6.027, "b": 6.776, "c": 3.431}, "minus_measured": {"volume": 0.47, "a": 0.07, "b": 0.155, "c": -0.049}, "volume_above_measured_percent": 2.1, "magnetic_order": "antiferromagnetic"}, {"method": "SCAN", "program": "VASP 6.6.1", "values": {"volume": 22.93, "a": 5.995, "b": 6.662, "c": 3.445}, "minus_measured": {"volume": 0.05, "a": 0.038, "b": 0.041, "c": -0.035}, "volume_above_measured_percent": 0.3, "magnetic_order": "antiferromagnetic"}], "functionals with a Hubbard U": [{"method": "PBE+U", "program": "our DFT code", "values": {"volume": 26.33, "a": 6.374, "b": 7.081, "c": 3.501}, "minus_measured": {"volume": 3.45, "a": 0.417, "b": 0.46, "c": 0.021}, "volume_above_measured_percent": 15.1, "magnetic_order": "antiferromagnetic", "vCPU_hours": 1.1, "longest_run": "Our DFT code, PBE+U single point with band energies (24 atoms, 96 k-points, bands at 66 k-points, spin-polarised): 61 s on 16 vCPUs (Intel Xeon)"}, {"method": "r²SCAN+U", "program": "our DFT code", "values": {"volume": 23.47, "a": 6.046, "b": 6.71, "c": 3.472}, "minus_measured": {"volume": 0.59, "a": 0.089, "b": 0.089, "c": -0.008}, "volume_above_measured_percent": 2.6, "magnetic_order": "antiferromagnetic", "vCPU_hours": 0.84, "longest_run": "Our DFT code, r²SCAN+U single point (12 atoms, 128 k-points, spin-polarised): 39 s on 16 vCPUs (Intel Xeon)"}], "hybrid functionals": [{"method": "B3LYP", "program": "our DFT code", "values": {"volume": 28.17, "a": 6.717, "b": 7.206, "c": 3.492}, "minus_measured": {"volume": 5.29, "a": 0.76, "b": 0.585, "c": 0.012}, "volume_above_measured_percent": 23.1, "magnetic_order": "antiferromagnetic, undecided", "vCPU_hours": 3.7, "longest_run": "Our DFT code, B3LYP relaxation (12 atoms, 3×3×3 k-mesh, spin-polarised, 9 steps): 2.5 min on 16 vCPUs (Intel Xeon)"}, {"method": "HSE06", "program": "our DFT code", "values": {"volume": 25.11, "a": 6.279, "b": 6.938, "c": 3.458}, "minus_measured": {"volume": 2.23, "a": 0.322, "b": 0.317, "c": -0.022}, "volume_above_measured_percent": 9.8, "magnetic_order": "antiferromagnetic", "vCPU_hours": 3.4, "longest_run": "Our DFT code, HSE06 relaxation (12 atoms, 3×3×3 k-mesh, spin-polarised, 8 steps): 4.0 min on 16 vCPUs (Intel Xeon)"}, {"method": "HSE06+D3", "program": "our DFT code", "caution": "Some of these results are doubtful; see the notes after them.", "values": {"volume": 21.81, "a": 5.807, "b": 6.548, "c": 3.442}, "minus_measured": {"volume": -1.07, "a": -0.15, "b": -0.073, "c": -0.038}, "volume_above_measured_percent": -4.6, "magnetic_order": "antiferromagnetic", "vCPU_hours": 2.5, "longest_run": "Our DFT code, HSE06+D3 single point (12 atoms, 3×3×3 k-mesh, spin-polarised): 1.9 min on 16 vCPUs (Intel Xeon)"}, {"method": "HSEsol", "program": "our DFT code", "values": {"volume": 22.8, "a": 6.009, "b": 6.642, "c": 3.428}, "minus_measured": {"volume": -0.08, "a": 0.052, "b": 0.021, "c": -0.052}, "volume_above_measured_percent": -0.3, "magnetic_order": "antiferromagnetic", "vCPU_hours": 4.7, "longest_run": "Our DFT code, HSEsol relaxation (12 atoms, 3×3×3 k-mesh, spin-polarised, 5 steps): 4.7 min on 16 vCPUs (AMD EPYC)"}, {"method": "PBE0", "program": "our DFT code", "values": {"volume": 24.98, "a": 6.269, "b": 6.911, "c": 3.459}, "minus_measured": {"volume": 2.1, "a": 0.312, "b": 0.29, "c": -0.021}, "volume_above_measured_percent": 9.2, "magnetic_order": "antiferromagnetic", "vCPU_hours": 3.0, "longest_run": "Our DFT code, PBE0 relaxation (12 atoms, 3×3×3 k-mesh, spin-polarised, 7 steps): 1.8 min on 16 vCPUs (Intel Xeon)"}, {"method": "r²SCAN0", "program": "our DFT code", "values": {"volume": 23.49, "a": 6.052, "b": 6.68, "c": 3.486}, "minus_measured": {"volume": 0.61, "a": 0.095, "b": 0.059, "c": 0.006}, "volume_above_measured_percent": 2.7, "magnetic_order": "antiferromagnetic", "vCPU_hours": 2.5, "longest_run": "Our DFT code, r²SCAN0 single point (12 atoms, 3×3×3 k-mesh, spin-polarised): 2.0 min on 16 vCPUs (Intel Xeon)"}, {"method": "r²SCANh", "program": "our DFT code", "values": {"volume": 23.38, "a": 6.043, "b": 6.706, "c": 3.462}, "minus_measured": {"volume": 0.5, "a": 0.086, "b": 0.085, "c": -0.018}, "volume_above_measured_percent": 2.2, "magnetic_order": "antiferromagnetic", "vCPU_hours": 2.6, "longest_run": "Our DFT code, r²SCANh relaxation (6 atoms, 54 k-points, spin-polarised, 6 steps): 2.3 min on 16 vCPUs (Intel Xeon)"}]}, "without_a_value": [{"methods": ["OFR2 in VASP"], "why": "Our set-up doesn't run it."}], "notes_on_the_results": {"notes_on_several_methods": [{"methods": ["PBE+D3", "revPBE+D3", "r²SCAN+D3", "HSE06+D3"], "note": "D3's coefficients change steeply with this crystal's size, which may have given it a false cell, energy, modulus or magnetic order."}]}}